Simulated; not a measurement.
{"formula": "Eu", "space_group": "Im-3m", "property": "magnetic order and moments", "units": {}, "notes": ["A real order can be non-collinear, or repeat over a longer distance than any of the few arrangements that are calculated.", "A calculated order is given here only by its sort, so an antiferromagnetic one may have another pattern than the measured one.", "The measured volume is a single paper's, mostly at room temperature, and other papers' can differ from it by 1 or 2%.", "The starting structure is a measured one from the Crystallography Open Database, with 1 atom in the primitive cell.", "Each ground state has the lowest of a few collinear magnetic orders, which needn't be the real crystal's.", "A method without structure_from relaxed the crystal itself. Its time sums all of its runs on this crystal, with any search of magnetic orders. A method with structure_from starts from that ground state, whose runs its time leaves out, and so does one with relaxed_again_from, which then relaxes the crystal by its own method. Runs on elements and free atoms, which many crystals share, are mostly left out too. Machines differ, so like runs' times can differ severalfold. K-points are counted before symmetry."], "caution": "Some of these results are doubtful; see the notes after them.", "measured": [{"quantity": "magnetic order", "value": "antiferromagnetic", "conditions": "in a helical pattern, down to 4 K, by neutron diffraction, on filings", "source": "Nereson et al., Physical Review, 1964"}], "calculated": {"the local density approximation": [{"method": "LDA, among collinear orders", "program": "our DFT code", "caution": "Some of these results are doubtful; see the notes after them.", "values": {"magnetic order": "antiferromagnetic"}, "volume_above_measured_percent": -26.5, "vCPU_hours": 1.1, "longest_run": "Our DFT code, LDA relaxation (4 atoms, 2,000 k-points, spin-polarised, 6 steps): 77 s on 16 vCPUs (AMD EPYC)"}], "GGAs": [{"method": "AM05, among collinear orders", "program": "VASP 6.6.1", "caution": "Some of these results are doubtful; see the notes after them.", "values": {"magnetic order": "antiferromagnetic"}, "volume_above_measured_percent": -17.6}, {"method": "BLYP, among collinear orders", "program": "our DFT code", "values": {"magnetic order": "antiferromagnetic"}, "volume_above_measured_percent": -6.0, "vCPU_hours": 1.7, "longest_run": "Our DFT code, BLYP relaxation (4 atoms, 2,000 k-points, spin-polarised, 9 steps): 4.0 min on 16 vCPUs (Intel Xeon)"}, {"method": "PBE, among collinear orders", "program": "our DFT code", "values": {"magnetic order": "antiferromagnetic"}, "volume_above_measured_percent": -10.6, "vCPU_hours": 1.1, "longest_run": "Our DFT code, PBE relaxation (4 atoms, 2,000 k-points, spin-polarised, 4 steps): 1.9 min on 16 vCPUs (Intel Xeon)"}, {"method": "PBEsol, among collinear orders", "program": "our DFT code", "caution": "Some of these results are doubtful; see the notes after them.", "values": {"magnetic order": "antiferromagnetic"}, "volume_above_measured_percent": -19.3, "vCPU_hours": 1.3, "longest_run": "Our DFT code, PBEsol relaxation (4 atoms, 300 k-points, spin-polarised, 10 steps): 2.5 min on 4 vCPUs (Intel Xeon)"}, {"method": "revPBE, among collinear orders", "program": "our DFT code", "values": {"magnetic order": "antiferromagnetic"}, "volume_above_measured_percent": -4.3, "vCPU_hours": 1.1, "longest_run": "Our DFT code, revPBE relaxation (4 atoms, 252 k-points, spin-polarised, 12 steps): 96 s on 4 vCPUs (AMD EPYC)"}, {"method": "RPBE, among collinear orders", "program": "our DFT code", "values": {"magnetic order": "antiferromagnetic"}, "volume_above_measured_percent": -2.9, "vCPU_hours": 1.5, "longest_run": "Our DFT code, RPBE relaxation (4 atoms, 192 k-points, spin-polarised, 27 steps): 3.7 min on 4 vCPUs (Intel Xeon)", "notes_on_the_results": {"notes": ["Its relaxed structure has space group P4/nmm."]}}], "GGAs with dispersion forces": [{"method": "BEEF-vdW, among collinear orders", "program": "VASP 6.6.1", "values": {"magnetic order": "antiferromagnetic"}, "volume_above_measured_percent": -4.4}, {"method": "optB86b-vdW, among collinear orders", "program": "VASP 6.6.1", "caution": "Some of these results are doubtful; see the notes after them.", "values": {"magnetic order": "antiferromagnetic"}, "volume_above_measured_percent": -17.9}, {"method": "optB88-vdW, among collinear orders", "program": "VASP 6.6.1", "caution": "Some of these results are doubtful; see the notes after them.", "values": {"magnetic order": "antiferromagnetic"}, "volume_above_measured_percent": -16.7}, {"method": "PBE+D3, among collinear orders", "program": "our DFT code", "caution": "Some of these results are doubtful; see the notes after them.", "values": {"magnetic order": "antiferromagnetic"}, "volume_above_measured_percent": -17.4, "vCPU_hours": 0.99, "longest_run": "Our DFT code, PBE+D3 relaxation (2 atoms, 1,152 k-points, spin-polarised, 9 steps): 98 s on 4 vCPUs (AMD EPYC)"}, {"method": "rev-vdW-DF2, among collinear orders", "program": "VASP 6.6.1", "caution": "Some of these results are doubtful; see the notes after them.", "values": {"magnetic order": "antiferromagnetic"}, "volume_above_measured_percent": -17.1}, {"method": "revPBE+D3, among collinear orders", "program": "our DFT code", "values": {"magnetic order": "antiferromagnetic"}, "volume_above_measured_percent": -16.6, "vCPU_hours": 1.3, "longest_run": "Our DFT code, revPBE+D3 relaxation (4 atoms, 300 k-points, spin-polarised, 9 steps): 4.3 min on 4 vCPUs (Intel Xeon)"}, {"method": "rVV10, among collinear orders", "program": "VASP 6.6.1", "values": {"magnetic order": "antiferromagnetic"}, "volume_above_measured_percent": -17.2}, {"method": "vdW-DF-cx, among collinear orders", "program": "VASP 6.6.1", "caution": "Some of these results are doubtful; see the notes after them.", "values": {"magnetic order": "antiferromagnetic"}, "volume_above_measured_percent": -19.6}, {"method": "vdW-DF2, among collinear orders", "program": "VASP 6.6.1", "values": {"magnetic order": "antiferromagnetic"}, "volume_above_measured_percent": -7.8}, {"method": "vdW-DF3-opt2, among collinear orders", "program": "VASP 6.6.1", "caution": "Some of these results are doubtful; see the notes after them.", "values": {"magnetic order": "antiferromagnetic"}, "volume_above_measured_percent": -18.0}], "meta-GGAs": [{"method": "LAK, among collinear orders", "program": "VASP 6.6.1", "qualified_as": {"magnetic order": "undecided"}, "values": {"magnetic order": "ferromagnetic"}, "volume_above_measured_percent": -4.8}, {"method": "r²SCAN+D3, among collinear orders", "program": "our DFT code", "values": {"magnetic order": "antiferromagnetic"}, "volume_above_measured_percent": -11.2, "vCPU_hours": 2.3, "longest_run": "Our DFT code, r²SCAN+D3 relaxation (2 atoms, 2,916 k-points, spin-polarised, 4 steps): 2.1 min on 16 vCPUs (AMD EPYC)"}, {"method": "r²SCAN+D4, among collinear orders", "program": "our DFT code", "values": {"magnetic order": "antiferromagnetic"}, "volume_above_measured_percent": -9.4, "vCPU_hours": 1.8, "longest_run": "Our DFT code, r²SCAN+D4 relaxation (4 atoms, 1,440 k-points, spin-polarised, 6 steps): 2.1 min on 16 vCPUs (AMD EPYC)"}, {"method": "r²SCAN+rVV10, among collinear orders", "program": "our DFT code", "values": {"magnetic order": "antiferromagnetic"}, "volume_above_measured_percent": -11.5, "vCPU_hours": 2.4, "longest_run": "Our DFT code, r²SCAN+rVV10 relaxation (4 atoms, 1,440 k-points, spin-polarised, 7 steps): 4.0 min on 16 vCPUs (Intel Xeon)"}, {"method": "r²SCAN, among collinear orders", "program": "our DFT code", "values": {"magnetic order": "antiferromagnetic"}, "volume_above_measured_percent": -8.2, "vCPU_hours": 1.7, "longest_run": "Our DFT code, r²SCAN relaxation (4 atoms, 1,440 k-points, spin-polarised, 6 steps): 79 s on 16 vCPUs (AMD EPYC)"}, {"method": "r²SCAN, among collinear orders", "program": "VASP 6.6.1", "values": {"magnetic order": "antiferromagnetic"}, "volume_above_measured_percent": -9.7}], "hybrid functionals": [{"method": "B3LYP, among a few collinear orders from r²SCAN's search", "program": "our DFT code", "values": {"magnetic order": "antiferromagnetic"}, "volume_above_measured_percent": 6.4, "vCPU_hours": 49, "longest_run": "Our DFT code, B3LYP relaxation (4 atoms, 432 k-points, spin-polarised, 14 steps): 66 min on 32 vCPUs (AMD EPYC)"}, {"method": "HSE06+D3, among a few collinear orders from r²SCAN's search", "program": "our DFT code", "values": {"magnetic order": "antiferromagnetic"}, "volume_above_measured_percent": -5.4, "vCPU_hours": 27, "longest_run": "Our DFT code, HSE06+D3 relaxation (4 atoms, 432 k-points, spin-polarised, 8 steps): 62 min on 16 vCPUs (AMD EPYC)"}, {"method": "HSE06, among a few collinear orders from r²SCAN's search", "program": "our DFT code", "values": {"magnetic order": "antiferromagnetic"}, "volume_above_measured_percent": 5.5, "vCPU_hours": 33, "longest_run": "Our DFT code, HSE06 relaxation (4 atoms, 432 k-points, spin-polarised, 8 steps): 44 min on 32 vCPUs (AMD EPYC)"}, {"method": "HSEsol, among a few collinear orders from r²SCAN's search", "program": "our DFT code", "values": {"magnetic order": "antiferromagnetic"}, "volume_above_measured_percent": -0.7, "vCPU_hours": 28, "longest_run": "Our DFT code, HSEsol relaxation (4 atoms, 432 k-points, spin-polarised, 7 steps): 33 min on 32 vCPUs (AMD EPYC)"}, {"method": "PBE0, among a few collinear orders from r²SCAN's search", "program": "our DFT code", "values": {"magnetic order": "antiferromagnetic"}, "volume_above_measured_percent": 4.9, "vCPU_hours": 55, "longest_run": "Our DFT code, PBE0 relaxation (4 atoms, 432 k-points, spin-polarised, 10 steps): 77 min on 32 vCPUs (Intel Xeon)"}, {"method": "r²SCAN0, among a few collinear orders from r²SCAN's search", "program": "our DFT code", "qualified_as": {"magnetic order": "its energy against the other sort of order wasn't established"}, "values": {"magnetic order": "antiferromagnetic"}, "volume_above_measured_percent": 4.2, "vCPU_hours": 26, "longest_run": "Our DFT code, r²SCAN0 relaxation (4 atoms, 432 k-points, spin-polarised, 8 steps): 33 min on 32 vCPUs (AMD EPYC)"}, {"method": "r²SCANh, among a few collinear orders from r²SCAN's search", "program": "our DFT code", "values": {"magnetic order": "antiferromagnetic"}, "volume_above_measured_percent": -2.2, "vCPU_hours": 16, "longest_run": "Our DFT code, r²SCANh relaxation (4 atoms, 432 k-points, spin-polarised, 5 steps): 16 min on 32 vCPUs (AMD EPYC)"}]}, "without_a_value": [{"methods": ["SCAN in VASP"], "why": "Our set-up doesn't run it."}, {"methods": ["revTPSS in VASP"], "why": "Our set-up doesn't run it."}, {"methods": ["MS2 in VASP"], "why": "Our set-up doesn't run it."}, {"methods": ["OFR2 in VASP"], "why": "Our set-up doesn't run it."}], "notes_on_the_results": {"notes_on_several_methods": [{"methods": ["LDA, among collinear orders", "AM05, among collinear orders", "PBEsol, among collinear orders", "optB86b-vdW, among collinear orders", "optB88-vdW, among collinear orders", "PBE+D3, among collinear orders", "rev-vdW-DF2, among collinear orders", "vdW-DF-cx, among collinear orders", "vdW-DF3-opt2, among collinear orders"], "note": "By our own fit to the orders' energies, the couplings compete. So a non-collinear order, which this search leaves out, may be lower."}, {"methods": ["BEEF-vdW, among collinear orders", "r²SCAN+D3, among collinear orders", "r²SCAN+D4, among collinear orders", "r²SCAN+rVV10, among collinear orders", "r²SCAN, among collinear orders", "B3LYP, among a few collinear orders from r²SCAN's search", "HSE06+D3, among a few collinear orders from r²SCAN's search", "HSE06, among a few collinear orders from r²SCAN's search", "HSEsol, among a few collinear orders from r²SCAN's search", "PBE0, among a few collinear orders from r²SCAN's search", "r²SCAN0, among a few collinear orders from r²SCAN's search", "r²SCANh, among a few collinear orders from r²SCAN's search"], "note": "Its relaxed structure has space group Cmme."}]}}